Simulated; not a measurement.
{"formula": "V", "space_group": "Im-3m", "property": "sound and Debye temperature", "units": {"longitudinal speed of sound": "km/s", "transverse speed of sound": "km/s", "Debye temperature": "K"}, "notes": ["The starting structure is a measured one from the Crystallography Open Database, with 1 atom in the primitive cell.", "Each ground state has the lowest of a few collinear magnetic orders, which needn't be the real crystal's.", "A method without structure_from relaxed the crystal itself. Its time sums all of its runs on this crystal, with any search of magnetic orders. A method with structure_from starts from that ground state, whose runs its time leaves out, and so does one with relaxed_again_from, which then relaxes the crystal by its own method. Runs on elements and free atoms, which many crystals share, are mostly left out too. Machines differ, so like runs' times can differ severalfold. K-points are counted before symmetry."], "measured": [{"quantity": "longitudinal speed of sound", "value": 6.02, "conditions": "by ultrasonic measurement, on a polycrystal", "source": "Chhabildas and Hills, Sandia Report SAND85-0322C, 1985"}, {"quantity": "transverse speed of sound", "value": 2.79, "conditions": "by ultrasonic measurement, on a polycrystal", "source": "Chhabildas and Hills, Sandia Report SAND85-0322C, 1985"}, {"quantity": "Debye temperature", "value": 382, "conditions": "from the low-temperature heat capacity", "source": "Radebaugh and Keesom, Physical Review, 1966"}], "calculated": {"the local density approximation": [{"method": "LDA, from the elastic constants", "program": "our DFT code", "structure_from": "LDA", "calculation": "Christoffel's equation for sound", "values": {"longitudinal speed of sound": 6.06, "transverse speed of sound": 2.03, "Debye temperature": 268}, "minus_measured": {"longitudinal speed of sound": 0.04, "transverse speed of sound": -0.76, "Debye temperature": -114}, "vCPU_hours": 0.014, "longest_run": "Our DFT code, LDA relaxation in a fixed cell for the elastic constants (1 atom, 32×32×32 k-mesh, 1 step): 7 s on 4 vCPUs (AMD EPYC)"}], "GGAs": [{"method": "AM05, from the elastic constants", "program": "VASP 6.6.1", "structure_from": "AM05", "calculation": "Christoffel's equation for sound", "values": {"longitudinal speed of sound": 6.14, "transverse speed of sound": 2.39, "Debye temperature": 334}, "minus_measured": {"longitudinal speed of sound": 0.12, "transverse speed of sound": -0.4, "Debye temperature": -48}}, {"method": "BLYP, from the elastic constants", "program": "our DFT code", "structure_from": "BLYP", "calculation": "Christoffel's equation for sound", "values": {"longitudinal speed of sound": 5.56, "transverse speed of sound": 1.52, "Debye temperature": 164}, "minus_measured": {"longitudinal speed of sound": -0.46, "transverse speed of sound": -1.27, "Debye temperature": -218}, "vCPU_hours": 0.014, "longest_run": "Our DFT code, BLYP relaxation in a fixed cell for the elastic constants (1 atom, 31×31×31 k-mesh, 1 step): 7 s on 4 vCPUs (AMD EPYC)"}, {"method": "PBE, from the elastic constants", "program": "our DFT code", "structure_from": "PBE", "calculation": "Christoffel's equation for sound", "values": {"longitudinal speed of sound": 6.06, "transverse speed of sound": 2.37, "Debye temperature": 330}, "minus_measured": {"longitudinal speed of sound": 0.04, "transverse speed of sound": -0.42, "Debye temperature": -52}, "vCPU_hours": 0.019, "longest_run": "Our DFT code, PBE relaxation in a fixed cell for the elastic constants (1 atom, 31×31×31 k-mesh, 1 step): 11 s on 4 vCPUs (AMD EPYC)"}, {"method": "PBEsol, from the elastic constants", "program": "our DFT code", "structure_from": "PBEsol", "calculation": "Christoffel's equation for sound", "values": {"longitudinal speed of sound": 6.14, "transverse speed of sound": 2.35, "Debye temperature": 328}, "minus_measured": {"longitudinal speed of sound": 0.12, "transverse speed of sound": -0.44, "Debye temperature": -54}, "vCPU_hours": 0.022, "longest_run": "Our DFT code, PBEsol relaxation in a fixed cell for the elastic constants (1 atom, 32×32×32 k-mesh, 1 step): 13 s on 4 vCPUs (AMD EPYC)"}, {"method": "revPBE, from the elastic constants", "program": "our DFT code", "structure_from": "revPBE", "calculation": "Christoffel's equation for sound", "values": {"longitudinal speed of sound": 6.02, "transverse speed of sound": 2.41, "Debye temperature": 335}, "minus_measured": {"longitudinal speed of sound": 0.0, "transverse speed of sound": -0.38, "Debye temperature": -47}, "vCPU_hours": 0.014, "longest_run": "Our DFT code, revPBE relaxation in a fixed cell for the elastic constants (1 atom, 31×31×31 k-mesh, 1 step): 7 s on 4 vCPUs (AMD EPYC)"}, {"method": "RPBE, from the elastic constants", "program": "our DFT code", "structure_from": "RPBE", "calculation": "Christoffel's equation for sound", "values": {"longitudinal speed of sound": 6.01, "transverse speed of sound": 2.43, "Debye temperature": 337}, "minus_measured": {"longitudinal speed of sound": -0.01, "transverse speed of sound": -0.36, "Debye temperature": -45}, "vCPU_hours": 0.028, "longest_run": "Our DFT code, RPBE relaxation in a fixed cell for the elastic constants (1 atom, 31×31×31 k-mesh, 1 step): 13 s on 4 vCPUs (AMD EPYC)"}], "GGAs with dispersion forces": [{"method": "BEEF-vdW, from the elastic constants", "program": "VASP 6.6.1", "structure_from": "BEEF-vdW", "calculation": "Christoffel's equation for sound", "values": {"longitudinal speed of sound": 6.02, "transverse speed of sound": 2.31, "Debye temperature": 321}, "minus_measured": {"longitudinal speed of sound": 0.0, "transverse speed of sound": -0.48, "Debye temperature": -61}}, {"method": "optB86b-vdW, from the elastic constants", "program": "VASP 6.6.1", "structure_from": "optB86b-vdW", "calculation": "Christoffel's equation for sound", "values": {"longitudinal speed of sound": 5.96, "transverse speed of sound": 2.1, "Debye temperature": 289}, "minus_measured": {"longitudinal speed of sound": -0.06, "transverse speed of sound": -0.69, "Debye temperature": -93}}, {"method": "optB88-vdW, from the elastic constants", "program": "VASP 6.6.1", "structure_from": "optB88-vdW", "calculation": "Christoffel's equation for sound", "values": {"longitudinal speed of sound": 5.78, "transverse speed of sound": 1.77, "Debye temperature": 227}, "minus_measured": {"longitudinal speed of sound": -0.24, "transverse speed of sound": -1.02, "Debye temperature": -155}}, {"method": "PBE+D3, from the elastic constants", "program": "our DFT code", "structure_from": "PBE+D3", "calculation": "Christoffel's equation for sound", "values": {"longitudinal speed of sound": 6.17, "transverse speed of sound": 2.42, "Debye temperature": 340}, "minus_measured": {"longitudinal speed of sound": 0.15, "transverse speed of sound": -0.37, "Debye temperature": -42}, "vCPU_hours": 0.014, "longest_run": "Our DFT code, PBE+D3 relaxation in a fixed cell for the elastic constants (1 atom, 32×32×32 k-mesh, 1 step): 7 s on 4 vCPUs (AMD EPYC)"}, {"method": "rev-vdW-DF2, from the elastic constants", "program": "VASP 6.6.1", "structure_from": "rev-vdW-DF2", "calculation": "Christoffel's equation for sound", "values": {"longitudinal speed of sound": 5.93, "transverse speed of sound": 2.07, "Debye temperature": 282}, "minus_measured": {"longitudinal speed of sound": -0.09, "transverse speed of sound": -0.72, "Debye temperature": -100}}, {"method": "revPBE+D3, from the elastic constants", "program": "our DFT code", "structure_from": "revPBE+D3", "calculation": "Christoffel's equation for sound", "values": {"longitudinal speed of sound": 6.24, "transverse speed of sound": 2.51, "Debye temperature": 356}, "minus_measured": {"longitudinal speed of sound": 0.22, "transverse speed of sound": -0.28, "Debye temperature": -26}, "vCPU_hours": 0.014, "longest_run": "Our DFT code, revPBE+D3 relaxation in a fixed cell for the elastic constants (1 atom, 32×32×32 k-mesh, 1 step): 7 s on 4 vCPUs (AMD EPYC)"}, {"method": "rVV10, from the elastic constants", "program": "VASP 6.6.1", "structure_from": "rVV10", "calculation": "Christoffel's equation for sound", "values": {"longitudinal speed of sound": 6.16, "transverse speed of sound": 2.49, "Debye temperature": 349}, "minus_measured": {"longitudinal speed of sound": 0.14, "transverse speed of sound": -0.3, "Debye temperature": -33}}, {"method": "vdW-DF-cx, from the elastic constants", "program": "VASP 6.6.1", "structure_from": "vdW-DF-cx", "calculation": "Christoffel's equation for sound", "values": {"longitudinal speed of sound": 6.01, "transverse speed of sound": 2.19, "Debye temperature": 303}, "minus_measured": {"longitudinal speed of sound": -0.01, "transverse speed of sound": -0.6, "Debye temperature": -79}}, {"method": "vdW-DF2, from the elastic constants", "program": "VASP 6.6.1", "structure_from": "vdW-DF2", "calculation": "Christoffel's equation for sound", "values": {"longitudinal speed of sound": 5.71, "transverse speed of sound": 1.88, "Debye temperature": 250}, "minus_measured": {"longitudinal speed of sound": -0.31, "transverse speed of sound": -0.91, "Debye temperature": -132}}, {"method": "vdW-DF3-opt2, from the elastic constants", "program": "VASP 6.6.1", "structure_from": "vdW-DF3-opt2", "calculation": "Christoffel's equation for sound", "values": {"longitudinal speed of sound": 5.96, "transverse speed of sound": 2.11, "Debye temperature": 288}, "minus_measured": {"longitudinal speed of sound": -0.06, "transverse speed of sound": -0.68, "Debye temperature": -94}}], "meta-GGAs": [{"method": "LAK, from the elastic constants", "program": "VASP 6.6.1", "structure_from": "LAK", "calculation": "Christoffel's equation for sound", "magnetic_order_of_its_ground_state": "antiferromagnetic", "values": {"longitudinal speed of sound": 6.09, "transverse speed of sound": 3.24, "Debye temperature": 441}, "minus_measured": {"longitudinal speed of sound": 0.07, "transverse speed of sound": 0.45, "Debye temperature": 59}}, {"method": "MS2, from the elastic constants", "program": "VASP 6.6.1", "structure_from": "MS2", "calculation": "Christoffel's equation for sound", "values": {"longitudinal speed of sound": 5.79, "transverse speed of sound": 1.5, "Debye temperature": 165}, "minus_measured": {"longitudinal speed of sound": -0.23, "transverse speed of sound": -1.29, "Debye temperature": -217}}, {"method": "OFR2, from the elastic constants", "program": "VASP 6.6.1", "structure_from": "OFR2", "calculation": "Christoffel's equation for sound", "values": {"longitudinal speed of sound": 6.09, "transverse speed of sound": 2.21, "Debye temperature": 309}, "minus_measured": {"longitudinal speed of sound": 0.07, "transverse speed of sound": -0.58, "Debye temperature": -73}}, {"method": "revTPSS, from the elastic constants", "program": "VASP 6.6.1", "structure_from": "revTPSS", "calculation": "Christoffel's equation for sound", "values": {"longitudinal speed of sound": 6.16, "transverse speed of sound": 2.33, "Debye temperature": 328}, "minus_measured": {"longitudinal speed of sound": 0.14, "transverse speed of sound": -0.46, "Debye temperature": -54}}, {"method": "r²SCAN+D3, from the elastic constants", "program": "our DFT code", "structure_from": "r²SCAN+D3", "calculation": "Christoffel's equation for sound", "values": {"longitudinal speed of sound": 6.09, "transverse speed of sound": 2.16, "Debye temperature": 297}, "minus_measured": {"longitudinal speed of sound": 0.07, "transverse speed of sound": -0.63, "Debye temperature": -85}, "vCPU_hours": 0.071, "longest_run": "Our DFT code, r²SCAN+D3 relaxation in a fixed cell for the elastic constants (1 atom, 32×32×32 k-mesh, 1 step): 10 s on 16 vCPUs (Intel Xeon)"}, {"method": "r²SCAN+D4, from the elastic constants", "program": "our DFT code", "structure_from": "r²SCAN+D4", "calculation": "Christoffel's equation for sound", "values": {"longitudinal speed of sound": 6.07, "transverse speed of sound": 2.15, "Debye temperature": 295}, "minus_measured": {"longitudinal speed of sound": 0.05, "transverse speed of sound": -0.64, "Debye temperature": -87}, "vCPU_hours": 0.059, "longest_run": "Our DFT code, r²SCAN+D4 relaxation in a fixed cell for the elastic constants (1 atom, 32×32×32 k-mesh, 1 step): 6 s on 16 vCPUs (AMD EPYC)"}, {"method": "r²SCAN+rVV10, from the elastic constants", "program": "our DFT code", "structure_from": "r²SCAN+rVV10", "calculation": "Christoffel's equation for sound", "values": {"longitudinal speed of sound": 6.1, "transverse speed of sound": 2.19, "Debye temperature": 302}, "minus_measured": {"longitudinal speed of sound": 0.08, "transverse speed of sound": -0.6, "Debye temperature": -80}, "vCPU_hours": 0.058, "longest_run": "Our DFT code, r²SCAN+rVV10 relaxation in a fixed cell for the elastic constants (1 atom, 32×32×32 k-mesh, 1 step): 8 s on 16 vCPUs (AMD EPYC)"}, {"method": "r²SCAN, from the elastic constants", "program": "our DFT code", "structure_from": "r²SCAN", "calculation": "Christoffel's equation for sound", "values": {"longitudinal speed of sound": 6.05, "transverse speed of sound": 2.14, "Debye temperature": 294}, "minus_measured": {"longitudinal speed of sound": 0.03, "transverse speed of sound": -0.65, "Debye temperature": -88}, "vCPU_hours": 0.071, "longest_run": "Our DFT code, r²SCAN relaxation in a fixed cell for the elastic constants (1 atom, 31×31×31 k-mesh, 1 step): 8 s on 16 vCPUs (Intel Xeon)"}, {"method": "r²SCAN, from the elastic constants", "program": "VASP 6.6.1", "structure_from": "r²SCAN", "calculation": "Christoffel's equation for sound", "values": {"longitudinal speed of sound": 6.0, "transverse speed of sound": 2.09, "Debye temperature": 287}, "minus_measured": {"longitudinal speed of sound": -0.02, "transverse speed of sound": -0.7, "Debye temperature": -95}}], "hybrid functionals": [{"method": "HSE06+D3, from the polycrystal's moduli", "program": "our DFT code", "structure_from": "HSE06+D3", "calculation": "small strains in HSE06", "magnetic_order_of_its_ground_state": "ferromagnetic", "caution": "Some of these results are doubtful; see the notes after them.", "values": {"Debye temperature": 296}, "minus_measured": {"Debye temperature": -86}, "vCPU_hours": 12, "longest_run": "Our DFT code, HSE06+D3 single point for the elastic constants (1 atom, 18×18×18 k-mesh, spin-polarised): 14 min on 16 vCPUs (Intel Xeon)", "notes_on_the_results": {"notes": ["Our DFT code strained the relaxed crystal in HSE06+D3. Its largest moment is 0.53 μB. Its stresses are corrected for a coarse k-mesh by runs of r²SCAN+rVV10.", "r²SCAN has next to no gap there, so that correction is rough.", "With 5,832 k-points on the coarse mesh in place of 4,096, the bulk and shear moduli are 204 and 29.0 GPa, and single strains' stiffnesses move by up to 14%."]}}]}, "without_a_value": [{"methods": ["small strains in HSE06, on HSE06 in our DFT code"], "why": "It ran, and gave no value of this that we count. Its report says: There are no reliable elastic constants in HSE06. A strained cell lies 0.9 meV per atom higher than it would if its stress were linear in the strain, so the stresses give no reliable elastic constants. That can happen where a strain lets an open shell's orbitals or spins settle into another state, or where the crystal is near an instability."}, {"methods": ["Christoffel's equation for sound, on PBE+U in our DFT code"], "why": "Our set-up doesn't run it: It has no ground state to start from. PBE+U's Hubbard U and elements' energies were fitted to oxides, and don't hold in an alloy."}, {"methods": ["small strains in a hybrid, on HSEsol in our DFT code"], "why": "It ran, and gave no value of this that we count. Its report says: There are no reliable elastic constants in HSEsol. A strained cell lies 1.4 meV per atom higher than it would if its stress were linear in the strain, so the stresses give no reliable elastic constants. That can happen where a strain lets an open shell's orbitals or spins settle into another state, or where the crystal is near an instability."}, {"methods": ["small strains in a hybrid, on PBE0 in our DFT code"], "why": "It ran, and gave no value of this that we count. Its report says: There are no reliable elastic constants in PBE0. A strained cell lies 0.9 meV per atom higher than it would if its stress were linear in the strain, so the stresses give no reliable elastic constants. That can happen where a strain lets an open shell's orbitals or spins settle into another state, or where the crystal is near an instability."}, {"methods": ["small strains in a hybrid, on B3LYP in our DFT code"], "why": "Our set-up doesn't run it: It has no ground state to start from. The electrons did not reach self-consistency."}, {"methods": ["small strains in a hybrid, on r²SCANh in our DFT code"], "why": "It ran, and gave no value of this that we count. Its report says: There are no reliable elastic constants in r²SCANh. A strained cell lies 1.2 meV per atom higher than it would if its stress were linear in the strain, so the stresses give no reliable elastic constants. That can happen where a strain lets an open shell's orbitals or spins settle into another state, or where the crystal is near an instability."}, {"methods": ["small strains in a hybrid, on r²SCAN0 in our DFT code"], "why": "It ran, and gave no value of this that we count. Its report says: There are no reliable elastic constants in r²SCAN0. A strained cell lies 1.8 meV per atom lower than it would if its stress were linear in the strain, so the stresses give no reliable elastic constants. That can happen where a strain lets an open shell's orbitals or spins settle into another state, or where the crystal is near an instability."}, {"methods": ["Christoffel's equation for sound, on SCAN in VASP"], "why": "It ran, and gave no value of this that we count. Its report says: Sound, from the elastic constants by VASP's SCAN: not settled. A strained cell lies 1.5 meV per atom lower than it would if its stress were linear in the strain, so the stresses give no reliable elastic constants. That can happen where a strain lets an open shell's orbitals or spins settle into another state, or where the crystal is near an instability."}]}